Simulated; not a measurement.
{"formula": "Y2SiO5", "space_group": "C2/c", "property": "permittivity and refractive index", "units": {}, "notes": ["A static permittivity can change greatly with temperature where a phonon is soft.", "The starting structure is a measured one from the Crystallography Open Database, with 32 atoms in the primitive cell.", "A method without structure_from relaxed the crystal itself. Its time sums all of its runs on this crystal, with any search of magnetic orders. A method with structure_from starts from that ground state, whose runs its time leaves out, and so does one with relaxed_again_from, which then relaxes the crystal by its own method. Runs on elements and free atoms, which many crystals share, are mostly left out too. Machines differ, so like runs' times can differ severalfold. K-points are counted before symmetry."], "notes_on_several_methods": [{"methods": ["B3LYP", "HSE06", "HSE06+D3", "HSEsol", "PBE0", "r²SCAN0", "r²SCANh"], "note": "The force constants come from a coarser k-mesh than usual, and are corrected by the change that r²SCAN shows between the two."}], "measured": [{"quantity": "static permittivity along b", "value": 10.39, "conditions": "along b, at 296 K, by microwave resonance, on a single crystal", "source": "Carvalho et al., arXiv:1503.04089, 2015", "remark": "In this crystal's measurements, a, b and c should be those of about 14.40, 6.72 and 10.41 Å. They haven't been renamed to suit the calculated cell, which may name its axes otherwise, as may the papers."}], "calculated": {"the local density approximation": [{"method": "LDA", "program": "our DFT code", "structure_from": "LDA", "calculation": "the dielectric response", "values": {"static permittivity": 11.7}, "details": {"static permittivity": "a mean over directions, with 11.5 along a, 11.5 across it in the plane of a and b, and 12.1 normal to that of the calculated C2/c cell"}, "vCPU_hours": 1.7, "longest_run": "Our DFT code, LDA DFPT Γ-point phonons, permittivity and Born charges with their ground state (32 atoms, 30 k-points): 6.3 min on 16 vCPUs (AMD EPYC)"}], "GGAs": [{"method": "BLYP", "program": "our DFT code", "structure_from": "BLYP", "calculation": "the dielectric response", "values": {"static permittivity": 12.2}, "details": {"static permittivity": "a mean over directions, with 10.2 along a, 11.9 across it in the plane of a and b, and 14.3 normal to that of the calculated C2/c cell"}, "vCPU_hours": 2.9, "longest_run": "Our DFT code, BLYP DFPT Γ-point phonons, permittivity and Born charges with their ground state (32 atoms, 24 k-points, 96-point k-mesh for the field's response in a reduced basis): 11 min on 16 vCPUs (Intel Xeon)"}, {"method": "PBE", "program": "our DFT code", "structure_from": "PBE", "calculation": "the dielectric response", "values": {"static permittivity": 12.0}, "details": {"static permittivity": "a mean over directions, with 10.4 along a, 11.9 across it in the plane of a and b, and 13.6 normal to that of the calculated C2/c cell"}, "vCPU_hours": 4.3, "longest_run": "Our DFT code, PBE DFPT Γ-point phonons, permittivity and Born charges with their ground state (32 atoms, 30 k-points): 16 min on 16 vCPUs (Intel Xeon)"}, {"method": "PBEsol", "program": "our DFT code", "structure_from": "PBEsol", "calculation": "the dielectric response", "values": {"static permittivity": 11.6}, "details": {"static permittivity": "a mean over directions, with 10.6 along a, 11.6 across it in the plane of a and b, and 12.5 normal to that of the calculated C2/c cell"}, "vCPU_hours": 3.8, "longest_run": "Our DFT code, PBEsol DFPT Γ-point phonons, permittivity and Born charges with their ground state (32 atoms, 30 k-points): 14 min on 16 vCPUs (Intel Xeon)"}, {"method": "revPBE", "program": "our DFT code", "structure_from": "revPBE", "calculation": "the dielectric response", "values": {"static permittivity": 12.6}, "details": {"static permittivity": "a mean over directions, with 10.6 along a, 12.5 across it in the plane of a and b, and 14.8 normal to that of the calculated C2/c cell"}, "vCPU_hours": 1.6, "longest_run": "Our DFT code, revPBE DFPT Γ-point phonons, permittivity and Born charges with their ground state (32 atoms, 24 k-points, 96-point k-mesh for the field's response in a reduced basis): 5.9 min on 16 vCPUs (AMD EPYC)"}, {"method": "RPBE", "program": "our DFT code", "structure_from": "RPBE", "calculation": "the dielectric response", "values": {"static permittivity": 12.9}, "details": {"static permittivity": "a mean over directions, with 10.7 along a, 12.8 across it in the plane of a and b, and 15.3 normal to that of the calculated C2/c cell"}, "vCPU_hours": 2.1, "longest_run": "Our DFT code, RPBE DFPT Γ-point phonons, permittivity and Born charges with their ground state (32 atoms, 24 k-points, 96-point k-mesh for the field's response in a reduced basis): 7.8 min on 16 vCPUs (AMD EPYC)"}], "GGAs with dispersion forces": [{"method": "PBE+D3", "program": "our DFT code", "structure_from": "PBE+D3", "calculation": "the dielectric response", "values": {"static permittivity": 11.7}, "details": {"static permittivity": "a mean over directions, with 10.6 along a, 11.7 across it in the plane of a and b, and 12.8 normal to that of the calculated C2/c cell"}, "vCPU_hours": 3.5, "longest_run": "Our DFT code, PBE+D3 DFPT Γ-point phonons, permittivity and Born charges with their ground state (32 atoms, 30 k-points): 13 min on 16 vCPUs (Intel Xeon)"}, {"method": "revPBE+D3", "program": "our DFT code", "structure_from": "revPBE+D3", "calculation": "the dielectric response", "values": {"static permittivity": 11.9}, "details": {"static permittivity": "a mean over directions, with 10.9 along a, 12 across it in the plane of a and b, and 12.9 normal to that of the calculated C2/c cell"}, "vCPU_hours": 4.0, "longest_run": "Our DFT code, revPBE+D3 DFPT Γ-point phonons, permittivity and Born charges with their ground state (32 atoms, 30 k-points): 15 min on 16 vCPUs (Intel Xeon)"}], "meta-GGAs": [{"method": "r²SCAN", "program": "our DFT code", "structure_from": "r²SCAN", "calculation": "the dielectric response", "values": {"static permittivity": 11.0}, "details": {"static permittivity": "a mean over directions, with 10.1 along a, 11 across it in the plane of a and b, and 11.9 normal to that of the calculated C2/c cell"}, "vCPU_hours": 8.9, "longest_run": "Our DFT code, r²SCAN DFPT Γ-point phonons, permittivity and Born charges with their ground state (32 atoms, 30 k-points): 33 min on 16 vCPUs (Intel Xeon)"}, {"method": "r²SCAN", "program": "VASP 6.6.1", "structure_from": "r²SCAN", "calculation": "the dielectric response", "notes": ["VASP calculated the response to a field from finite fields, and the vibrations at Γ from displacements in r²SCAN, for the crystal as our DFT code relaxed it."], "values": {"static permittivity": 10.9}, "details": {"static permittivity": "a mean over directions, with 10 along a, 10.9 across it in the plane of a and b, and 11.9 normal to that of the calculated C2/c cell"}}, {"method": "r²SCAN+D3", "program": "our DFT code", "structure_from": "r²SCAN+D3", "calculation": "the dielectric response", "values": {"static permittivity": 11.1}, "details": {"static permittivity": "a mean over directions, with 10.4 along a, 11 across it in the plane of a and b, and 11.8 normal to that of the calculated C2/c cell"}, "vCPU_hours": 3.7, "longest_run": "Our DFT code, r²SCAN+D3 DFPT Γ-point phonons, permittivity and Born charges with their ground state (32 atoms, 30 k-points): 14 min on 16 vCPUs (AMD EPYC)"}, {"method": "r²SCAN+D4", "program": "our DFT code", "structure_from": "r²SCAN+D4", "calculation": "the dielectric response", "values": {"static permittivity": 11.0}, "details": {"static permittivity": "a mean over directions, with 10.2 along a, 11 across it in the plane of a and b, and 11.8 normal to that of the calculated C2/c cell"}, "vCPU_hours": 2.4, "longest_run": "Our DFT code, r²SCAN+D4 finite-difference Γ-point phonons with their ground state (32 atoms, 30 k-points): 6.4 min on 16 vCPUs (AMD EPYC)"}, {"method": "r²SCAN+rVV10", "program": "our DFT code", "structure_from": "r²SCAN+rVV10", "calculation": "the dielectric response", "values": {"static permittivity": 11.2}, "details": {"static permittivity": "a mean over directions, with 10.6 along a, 11.1 across it in the plane of a and b, and 11.7 normal to that of the calculated C2/c cell"}, "vCPU_hours": 9.2, "longest_run": "Our DFT code, r²SCAN+rVV10 finite-difference Γ-point phonons with their ground state (32 atoms, 30 k-points): 31 min on 16 vCPUs (AMD EPYC)"}], "hybrid functionals": [{"method": "B3LYP", "program": "our DFT code", "structure_from": "B3LYP", "calculation": "the dielectric response", "values": {"static permittivity": 10.9}, "details": {"static permittivity": "a mean over directions, with 9.39 along a, 10.7 across it in the plane of a and b, and 12.7 normal to that of the calculated C2/c cell"}, "vCPU_hours": 34, "longest_run": "Our DFT code, B3LYP DFPT Γ-point phonons with their ground state (32 atoms, 12 k-points): 40 min on 32 vCPUs (Intel Xeon)"}, {"method": "HSE06", "program": "our DFT code", "structure_from": "HSE06", "calculation": "the dielectric response", "values": {"static permittivity": 10.8}, "details": {"static permittivity": "a mean over directions, with 9.48 along a, 10.7 across it in the plane of a and b, and 12.1 normal to that of the calculated C2/c cell"}, "vCPU_hours": 41, "longest_run": "Our DFT code, HSE06 DFPT Γ-point phonons with their ground state (32 atoms, 12 k-points): 49 min on 32 vCPUs (Intel Xeon)"}, {"method": "HSE06+D3", "program": "our DFT code", "structure_from": "HSE06+D3", "calculation": "the dielectric response", "values": {"static permittivity": 10.7}, "details": {"static permittivity": "a mean over directions, with 9.94 along a, 10.7 across it in the plane of a and b, and 11.4 normal to that of the calculated C2/c cell"}, "vCPU_hours": 36, "longest_run": "Our DFT code, HSE06+D3 DFPT Γ-point phonons with their ground state (32 atoms, 12 k-points): 47 min on 32 vCPUs (Intel Xeon)"}, {"method": "HSEsol", "program": "our DFT code", "structure_from": "HSEsol", "calculation": "the dielectric response", "values": {"static permittivity": 10.5}, "details": {"static permittivity": "a mean over directions, with 9.57 along a, 10.5 across it in the plane of a and b, and 11.4 normal to that of the calculated C2/c cell"}, "vCPU_hours": 40, "longest_run": "Our DFT code, HSEsol DFPT Γ-point phonons with their ground state (32 atoms, 12 k-points): 57 min on 32 vCPUs (Intel Xeon)"}, {"method": "PBE0", "program": "our DFT code", "structure_from": "PBE0", "calculation": "the dielectric response", "values": {"static permittivity": 10.7}, "details": {"static permittivity": "a mean over directions, with 9.45 along a, 10.6 across it in the plane of a and b, and 12 normal to that of the calculated C2/c cell"}, "vCPU_hours": 36, "longest_run": "Our DFT code, PBE0 DFPT Γ-point phonons with their ground state (32 atoms, 12 k-points): 45 min on 32 vCPUs (Intel Xeon)"}, {"method": "r²SCAN0", "program": "our DFT code", "structure_from": "r²SCAN0", "calculation": "the dielectric response", "values": {"static permittivity": 10.2}, "details": {"static permittivity": "a mean over directions, with 9.33 along a, 10.2 across it in the plane of a and b, and 11.1 normal to that of the calculated C2/c cell"}, "vCPU_hours": 48, "longest_run": "Our DFT code, r²SCAN0 DFPT Γ-point phonons with their ground state (32 atoms, 12 k-points): 71 min on 32 vCPUs (Intel Xeon)"}, {"method": "r²SCANh", "program": "our DFT code", "structure_from": "r²SCANh", "calculation": "the dielectric response", "values": {"static permittivity": 10.7}, "details": {"static permittivity": "a mean over directions, with 9.75 along a, 10.7 across it in the plane of a and b, and 11.6 normal to that of the calculated C2/c cell"}, "vCPU_hours": 41, "longest_run": "Our DFT code, r²SCANh DFPT Γ-point phonons with their ground state (32 atoms, 12 k-points): 53 min on 32 vCPUs (Intel Xeon)"}]}}